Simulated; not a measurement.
{"formula": "Ba2B10O17", "space_group": "P-1", "property": "cell", "units": {"volume": "Å³ per atom", "a": "Å", "b": "Å", "c": "Å", "α": "degrees", "β": "degrees", "γ": "degrees"}, "notes": ["The measured volume is a single paper's, mostly at room temperature, and other papers' can differ from it by 1 or 2%.", "A calculated cell leaves out zero-point and thermal expansion, unless its method names them.", "The starting structure is a measured one from the Crystallography Open Database, with 58 atoms in the primitive cell.", "The measured cell has been carried to the calculated one's setting, which needn't be its paper's.", "A method without structure_from relaxed the crystal itself. Its time sums all of its runs on this crystal, with any search of magnetic orders. A method with structure_from starts from that ground state, whose runs its time leaves out, and so does one with relaxed_again_from, which then relaxes the crystal by its own method. Runs on elements and free atoms, which many crystals share, are mostly left out too. Machines differ, so like runs' times can differ severalfold. K-points are counted before symmetry."], "caution": "Some of these results are doubtful; see the notes after them.", "measured": [{"quantity": "volume", "value": 10.64, "conditions": "at an unlisted temperature", "source": "Liu et al., Dalton Transactions, 2014; COD 7031260"}, {"quantity": "a", "value": 6.713, "conditions": "at an unlisted temperature", "source": "Liu et al., Dalton Transactions, 2014; COD 7031260"}, {"quantity": "b", "value": 9.87, "conditions": "at an unlisted temperature", "source": "Liu et al., Dalton Transactions, 2014; COD 7031260"}, {"quantity": "c", "value": 10, "conditions": "at an unlisted temperature", "source": "Liu et al., Dalton Transactions, 2014; COD 7031260"}, {"quantity": "α", "value": 76.86, "conditions": "at an unlisted temperature", "source": "Liu et al., Dalton Transactions, 2014; COD 7031260"}, {"quantity": "β", "value": 83.2, "conditions": "at an unlisted temperature", "source": "Liu et al., Dalton Transactions, 2014; COD 7031260"}, {"quantity": "γ", "value": 73.33, "conditions": "at an unlisted temperature", "source": "Liu et al., Dalton Transactions, 2014; COD 7031260"}], "calculated": {"the local density approximation": [{"method": "LDA", "program": "our DFT code", "values": {"volume": 10.3, "a": 6.647, "b": 9.696, "c": 9.977, "α": 76.46, "β": 82.68, "γ": 73.18}, "minus_measured": {"volume": -0.34, "a": -0.066, "b": -0.174, "c": -0.023, "α": -0.4, "β": -0.52, "γ": -0.15}, "volume_above_measured_percent": -3.2, "vCPU_hours": 0.54, "longest_run": "Our DFT code, LDA single point with band energies (58 atoms, 18 k-points, bands at 85 k-points): 32 s on 16 vCPUs (Intel Xeon)"}], "GGAs": [{"method": "AM05", "program": "VASP 6.6.1", "caution": "Some of these results are doubtful; see the notes after them.", "values": {"volume": 11.03, "a": 6.763, "b": 10.063, "c": 10.229, "α": 75.12, "β": 82.5, "γ": 72.22}, "minus_measured": {"volume": 0.39, "a": 0.05, "b": 0.193, "c": 0.229, "α": -1.74, "β": -0.7, "γ": -1.11}, "volume_above_measured_percent": 3.6}, {"method": "BLYP", "program": "our DFT code", "caution": "Some of these results are doubtful; see the notes after them.", "values": {"volume": 11.63, "a": 6.866, "b": 10.316, "c": 10.41, "α": 74.84, "β": 82.35, "γ": 71.66}, "minus_measured": {"volume": 0.99, "a": 0.153, "b": 0.446, "c": 0.41, "α": -2.02, "β": -0.85, "γ": -1.67}, "volume_above_measured_percent": 9.3, "vCPU_hours": 0.57, "longest_run": "Our DFT code, BLYP single point with band energies (58 atoms, 18 k-points, bands at 95 k-points): 45 s on 16 vCPUs (Intel Xeon)"}, {"method": "PBE", "program": "VASP 6.6.1", "caution": "Some of these results are doubtful; see the notes after them.", "values": {"volume": 11.27, "a": 6.805, "b": 10.161, "c": 10.292, "α": 75.15, "β": 82.49, "γ": 72.1}, "minus_measured": {"volume": 0.63, "a": 0.092, "b": 0.291, "c": 0.292, "α": -1.71, "β": -0.71, "γ": -1.23}, "volume_above_measured_percent": 5.9}, {"method": "PBE", "program": "our DFT code", "caution": "Some of these results are doubtful; see the notes after them.", "values": {"volume": 11.27, "a": 6.806, "b": 10.161, "c": 10.293, "α": 75.16, "β": 82.48, "γ": 72.11}, "minus_measured": {"volume": 0.63, "a": 0.093, "b": 0.291, "c": 0.293, "α": -1.7, "β": -0.72, "γ": -1.22}, "volume_above_measured_percent": 5.9, "vCPU_hours": 0.61, "longest_run": "Our DFT code, PBE relaxation (58 atoms, 18 k-points, 8 steps): 38 s on 16 vCPUs (AMD EPYC)"}, {"method": "PBEsol", "program": "our DFT code", "caution": "Some of these results are doubtful; see the notes after them.", "values": {"volume": 10.81, "a": 6.73, "b": 9.935, "c": 10.158, "α": 75.57, "β": 82.56, "γ": 72.64}, "minus_measured": {"volume": 0.17, "a": 0.017, "b": 0.065, "c": 0.158, "α": -1.29, "β": -0.64, "γ": -0.69}, "volume_above_measured_percent": 1.6, "vCPU_hours": 0.69, "longest_run": "Our DFT code, PBEsol relaxation (58 atoms, 18 k-points, 8 steps): 40 s on 16 vCPUs (AMD EPYC)"}, {"method": "PBEsol", "program": "VASP 6.6.1", "caution": "Some of these results are doubtful; see the notes after them.", "values": {"volume": 10.81, "a": 6.731, "b": 9.938, "c": 10.16, "α": 75.55, "β": 82.57, "γ": 72.65}, "minus_measured": {"volume": 0.17, "a": 0.018, "b": 0.068, "c": 0.16, "α": -1.31, "β": -0.63, "γ": -0.68}, "volume_above_measured_percent": 1.6}, {"method": "revPBE", "program": "our DFT code", "caution": "Some of these results are doubtful; see the notes after them.", "values": {"volume": 11.67, "a": 6.866, "b": 10.36, "c": 10.411, "α": 74.66, "β": 82.38, "γ": 71.59}, "minus_measured": {"volume": 1.03, "a": 0.153, "b": 0.49, "c": 0.411, "α": -2.2, "β": -0.82, "γ": -1.74}, "volume_above_measured_percent": 9.6, "vCPU_hours": 0.71, "longest_run": "Our DFT code, revPBE single point with band energies (58 atoms, 18 k-points, bands at 95 k-points): 36 s on 16 vCPUs (AMD EPYC)"}, {"method": "RPBE", "program": "our DFT code", "caution": "Some of these results are doubtful; see the notes after them.", "values": {"volume": 11.78, "a": 6.882, "b": 10.413, "c": 10.442, "α": 74.58, "β": 82.36, "γ": 71.48}, "minus_measured": {"volume": 1.14, "a": 0.169, "b": 0.543, "c": 0.442, "α": -2.28, "β": -0.84, "γ": -1.85}, "volume_above_measured_percent": 10.7, "vCPU_hours": 0.66, "longest_run": "Our DFT code, RPBE single point with band energies (58 atoms, 18 k-points, bands at 83 k-points): 41 s on 16 vCPUs (AMD EPYC)"}], "GGAs with dispersion forces": [{"method": "BEEF-vdW", "program": "VASP 6.6.1", "values": {"volume": 11.27, "a": 6.812, "b": 10.154, "c": 10.253, "α": 75.7, "β": 82.57, "γ": 72.26}, "minus_measured": {"volume": 0.63, "a": 0.099, "b": 0.284, "c": 0.253, "α": -1.16, "β": -0.63, "γ": -1.07}, "volume_above_measured_percent": 5.9}, {"method": "optB86b-vdW", "program": "VASP 6.6.1", "values": {"volume": 10.64, "a": 6.728, "b": 9.83, "c": 9.986, "α": 77.24, "β": 83.42, "γ": 73.71}, "minus_measured": {"volume": 0.0, "a": 0.015, "b": -0.04, "c": -0.014, "α": 0.38, "β": 0.22, "γ": 0.38}, "volume_above_measured_percent": 0.0}, {"method": "optB88-vdW", "program": "VASP 6.6.1", "values": {"volume": 10.71, "a": 6.737, "b": 9.857, "c": 10.022, "α": 77.11, "β": 83.29, "γ": 73.58}, "minus_measured": {"volume": 0.07, "a": 0.024, "b": -0.013, "c": 0.022, "α": 0.25, "β": 0.09, "γ": 0.25}, "volume_above_measured_percent": 0.7}, {"method": "PBE+D3", "program": "our DFT code", "values": {"volume": 10.93, "a": 6.759, "b": 9.954, "c": 10.175, "α": 76.08, "β": 82.76, "γ": 72.99}, "minus_measured": {"volume": 0.29, "a": 0.046, "b": 0.084, "c": 0.175, "α": -0.78, "β": -0.44, "γ": -0.34}, "volume_above_measured_percent": 2.8, "vCPU_hours": 0.69, "longest_run": "Our DFT code, PBE+D3 relaxation (58 atoms, 18 k-points, 8 steps): 38 s on 16 vCPUs (AMD EPYC)"}, {"method": "rev-vdW-DF2", "program": "VASP 6.6.1", "values": {"volume": 10.7, "a": 6.734, "b": 9.851, "c": 10.033, "α": 76.97, "β": 83.17, "γ": 73.45}, "minus_measured": {"volume": 0.06, "a": 0.021, "b": -0.019, "c": 0.033, "α": 0.11, "β": -0.03, "γ": 0.12}, "volume_above_measured_percent": 0.5}, {"method": "revPBE+D3", "program": "our DFT code", "values": {"volume": 11.01, "a": 6.773, "b": 9.945, "c": 10.197, "α": 76.39, "β": 83, "γ": 73.42}, "minus_measured": {"volume": 0.37, "a": 0.06, "b": 0.075, "c": 0.197, "α": -0.47, "β": -0.2, "γ": 0.09}, "volume_above_measured_percent": 3.5, "vCPU_hours": 0.68, "longest_run": "Our DFT code, revPBE+D3 single point with band energies (58 atoms, 18 k-points, bands at 95 k-points): 38 s on 16 vCPUs (AMD EPYC)"}, {"method": "rVV10", "program": "VASP 6.6.1", "values": {"volume": 10.82, "a": 6.755, "b": 9.895, "c": 10.062, "α": 77.06, "β": 83.25, "γ": 73.55}, "minus_measured": {"volume": 0.18, "a": 0.042, "b": 0.025, "c": 0.062, "α": 0.2, "β": 0.05, "γ": 0.22}, "volume_above_measured_percent": 1.7}, {"method": "vdW-DF-cx", "program": "VASP 6.6.1", "values": {"volume": 10.6, "a": 6.722, "b": 9.816, "c": 9.97, "α": 77.28, "β": 83.44, "γ": 73.69}, "minus_measured": {"volume": -0.04, "a": 0.009, "b": -0.054, "c": -0.03, "α": 0.42, "β": 0.24, "γ": 0.36}, "volume_above_measured_percent": -0.4}, {"method": "vdW-DF2", "program": "VASP 6.6.1", "values": {"volume": 11.32, "a": 6.831, "b": 10.105, "c": 10.275, "α": 76.18, "β": 82.65, "γ": 72.69}, "minus_measured": {"volume": 0.68, "a": 0.118, "b": 0.235, "c": 0.275, "α": -0.68, "β": -0.55, "γ": -0.64}, "volume_above_measured_percent": 6.4}, {"method": "vdW-DF3-opt2", "program": "VASP 6.6.1", "values": {"volume": 10.61, "a": 6.72, "b": 9.818, "c": 9.982, "α": 77.19, "β": 83.36, "γ": 73.68}, "minus_measured": {"volume": -0.03, "a": 0.007, "b": -0.052, "c": -0.018, "α": 0.33, "β": 0.16, "γ": 0.35}, "volume_above_measured_percent": -0.3}], "meta-GGAs": [{"method": "LAK", "program": "VASP 6.6.1", "values": {"volume": 10.82, "a": 6.74, "b": 9.928, "c": 10.077, "α": 76.67, "β": 83.1, "γ": 73.35}, "minus_measured": {"volume": 0.18, "a": 0.027, "b": 0.058, "c": 0.077, "α": -0.19, "β": -0.1, "γ": 0.02}, "volume_above_measured_percent": 1.7}, {"method": "MS2", "program": "VASP 6.6.1", "caution": "Some of these results are doubtful; see the notes after them.", "values": {"volume": 10.83, "a": 6.714, "b": 9.978, "c": 10.153, "α": 75.41, "β": 82.61, "γ": 72.84}, "minus_measured": {"volume": 0.19, "a": 0.001, "b": 0.108, "c": 0.153, "α": -1.45, "β": -0.59, "γ": -0.49}, "volume_above_measured_percent": 1.7}, {"method": "revTPSS", "program": "VASP 6.6.1", "caution": "Some of these results are doubtful; see the notes after them.", "values": {"volume": 11.03, "a": 6.761, "b": 10.045, "c": 10.235, "α": 75.16, "β": 82.58, "γ": 72.57}, "minus_measured": {"volume": 0.39, "a": 0.048, "b": 0.175, "c": 0.235, "α": -1.7, "β": -0.62, "γ": -0.76}, "volume_above_measured_percent": 3.7}, {"method": "r²SCAN", "program": "our DFT code", "values": {"volume": 10.79, "a": 6.732, "b": 9.926, "c": 10.116, "α": 76.09, "β": 82.74, "γ": 72.88}, "minus_measured": {"volume": 0.15, "a": 0.019, "b": 0.056, "c": 0.116, "α": -0.77, "β": -0.46, "γ": -0.45}, "volume_above_measured_percent": 1.4, "vCPU_hours": 0.69, "longest_run": "Our DFT code, r²SCAN single point with band energies (58 atoms, 18 k-points, bands at 77 k-points): 38 s on 16 vCPUs (AMD EPYC)"}, {"method": "r²SCAN", "program": "VASP 6.6.1", "values": {"volume": 10.78, "a": 6.731, "b": 9.927, "c": 10.104, "α": 76.13, "β": 82.76, "γ": 72.89}, "minus_measured": {"volume": 0.14, "a": 0.018, "b": 0.057, "c": 0.104, "α": -0.73, "β": -0.44, "γ": -0.44}, "volume_above_measured_percent": 1.3}, {"method": "r²SCAN", "program": "ABINIT 10.8.3", "values": {"volume": 10.85, "a": 6.741, "b": 9.94, "c": 10.134, "α": 76.13, "β": 82.77, "γ": 72.96}, "minus_measured": {"volume": 0.21, "a": 0.028, "b": 0.07, "c": 0.134, "α": -0.73, "β": -0.43, "γ": -0.37}, "volume_above_measured_percent": 1.9}, {"method": "r²SCAN+D3", "program": "our DFT code", "values": {"volume": 10.57, "a": 6.705, "b": 9.817, "c": 9.968, "α": 77.09, "β": 83.46, "γ": 73.69}, "minus_measured": {"volume": -0.07, "a": -0.008, "b": -0.053, "c": -0.032, "α": 0.23, "β": 0.26, "γ": 0.36}, "volume_above_measured_percent": -0.7, "vCPU_hours": 0.57, "longest_run": "Our DFT code, r²SCAN+D3 single point with band energies (58 atoms, 18 k-points, bands at 78 k-points): 32 s on 16 vCPUs (AMD EPYC)"}, {"method": "r²SCAN+D4", "program": "our DFT code", "values": {"volume": 10.57, "a": 6.706, "b": 9.826, "c": 9.972, "α": 77.04, "β": 83.38, "γ": 73.56}, "minus_measured": {"volume": -0.07, "a": -0.007, "b": -0.044, "c": -0.028, "α": 0.18, "β": 0.18, "γ": 0.23}, "volume_above_measured_percent": -0.6, "vCPU_hours": 0.68, "longest_run": "Our DFT code, r²SCAN+D4 single point with band energies (58 atoms, 18 k-points, bands at 78 k-points): 45 s on 16 vCPUs (Intel Xeon)"}, {"method": "r²SCAN+rVV10", "program": "our DFT code", "values": {"volume": 10.48, "a": 6.692, "b": 9.78, "c": 9.929, "α": 77.33, "β": 83.54, "γ": 73.82}, "minus_measured": {"volume": -0.16, "a": -0.021, "b": -0.09, "c": -0.071, "α": 0.47, "β": 0.34, "γ": 0.49}, "volume_above_measured_percent": -1.5, "vCPU_hours": 0.73, "longest_run": "Our DFT code, r²SCAN+rVV10 single point with band energies (58 atoms, 18 k-points, bands at 78 k-points): 36 s on 16 vCPUs (AMD EPYC)"}, {"method": "SCAN", "program": "VASP 6.6.1", "values": {"volume": 10.63, "a": 6.714, "b": 9.851, "c": 10.004, "α": 76.73, "β": 83.41, "γ": 73.46}, "minus_measured": {"volume": -0.01, "a": 0.001, "b": -0.019, "c": 0.004, "α": -0.13, "β": 0.21, "γ": 0.13}, "volume_above_measured_percent": -0.1}], "hybrid functionals": [{"method": "B3LYP", "program": "our DFT code", "caution": "Some of these results are doubtful; see the notes after them.", "values": {"volume": 11.26, "a": 6.798, "b": 10.176, "c": 10.296, "α": 75.04, "β": 82.41, "γ": 71.97}, "minus_measured": {"volume": 0.62, "a": 0.085, "b": 0.306, "c": 0.296, "α": -1.82, "β": -0.79, "γ": -1.36}, "volume_above_measured_percent": 5.8, "vCPU_hours": 1.9, "longest_run": "Our DFT code, B3LYP relaxation (58 atoms, 8 k-points, 7 steps): 3.4 min on 16 vCPUs (AMD EPYC)"}, {"method": "HSE06", "program": "our DFT code", "caution": "Some of these results are doubtful; see the notes after them.", "values": {"volume": 10.96, "a": 6.745, "b": 10.051, "c": 10.19, "α": 75.29, "β": 82.51, "γ": 72.3}, "minus_measured": {"volume": 0.32, "a": 0.032, "b": 0.181, "c": 0.19, "α": -1.57, "β": -0.69, "γ": -1.03}, "volume_above_measured_percent": 3.0, "vCPU_hours": 1.6, "longest_run": "Our DFT code, HSE06 relaxation (58 atoms, 8 k-points, 8 steps): 1.7 min on 16 vCPUs (AMD EPYC)"}, {"method": "HSE06", "program": "VASP 6.6.1", "caution": "Some of these results are doubtful; see the notes after them.", "values": {"volume": 10.89, "a": 6.743, "b": 10.008, "c": 10.152, "α": 75.62, "β": 82.7, "γ": 72.43}, "minus_measured": {"volume": 0.25, "a": 0.03, "b": 0.138, "c": 0.152, "α": -1.24, "β": -0.5, "γ": -0.9}, "volume_above_measured_percent": 2.4}, {"method": "HSE06+D3", "program": "our DFT code", "values": {"volume": 10.55, "a": 6.693, "b": 9.824, "c": 9.997, "α": 76.72, "β": 83.08, "γ": 73.33}, "minus_measured": {"volume": -0.09, "a": -0.02, "b": -0.046, "c": -0.003, "α": -0.14, "β": -0.12, "γ": 0.0}, "volume_above_measured_percent": -0.9, "vCPU_hours": 1.7, "longest_run": "Our DFT code, HSE06+D3 relaxation (58 atoms, 8 k-points, 9 steps): 1.7 min on 16 vCPUs (AMD EPYC)"}, {"method": "HSEsol", "program": "our DFT code", "caution": "Some of these results are doubtful; see the notes after them.", "values": {"volume": 10.63, "a": 6.693, "b": 9.883, "c": 10.09, "α": 75.67, "β": 82.6, "γ": 72.69}, "minus_measured": {"volume": -0.01, "a": -0.02, "b": 0.013, "c": 0.09, "α": -1.19, "β": -0.6, "γ": -0.64}, "volume_above_measured_percent": -0.1, "vCPU_hours": 11, "longest_run": "Our DFT code, HSEsol relaxation (58 atoms, 8 k-points, 12 steps): 32 min on 16 vCPUs (AMD EPYC)"}, {"method": "PBE0", "program": "our DFT code", "caution": "Some of these results are doubtful; see the notes after them.", "values": {"volume": 10.94, "a": 6.744, "b": 10.042, "c": 10.186, "α": 75.33, "β": 82.53, "γ": 72.33}, "minus_measured": {"volume": 0.3, "a": 0.031, "b": 0.172, "c": 0.186, "α": -1.53, "β": -0.67, "γ": -1.0}, "volume_above_measured_percent": 2.9, "vCPU_hours": 2.2, "longest_run": "Our DFT code, PBE0 relaxation (58 atoms, 8 k-points, 8 steps): 3.4 min on 16 vCPUs (Intel Xeon)"}, {"method": "r²SCAN0", "program": "our DFT code", "values": {"volume": 10.63, "a": 6.701, "b": 9.882, "c": 10.053, "α": 76.18, "β": 82.78, "γ": 72.9}, "minus_measured": {"volume": -0.01, "a": -0.012, "b": 0.012, "c": 0.053, "α": -0.68, "β": -0.42, "γ": -0.43}, "volume_above_measured_percent": -0.1, "vCPU_hours": 1.6, "longest_run": "Our DFT code, r²SCAN0 relaxation (58 atoms, 8 k-points, 7 steps): 1.9 min on 16 vCPUs (AMD EPYC)"}, {"method": "r²SCANh", "program": "our DFT code", "values": {"volume": 10.73, "a": 6.719, "b": 9.908, "c": 10.092, "α": 76.12, "β": 82.75, "γ": 72.89}, "minus_measured": {"volume": 0.09, "a": 0.006, "b": 0.038, "c": 0.092, "α": -0.74, "β": -0.45, "γ": -0.44}, "volume_above_measured_percent": 0.8, "vCPU_hours": 2.1, "longest_run": "Our DFT code, r²SCANh relaxation (58 atoms, 8 k-points, 6 steps): 2.9 min on 16 vCPUs (AMD EPYC)"}]}, "without_a_value": [{"methods": ["r²SCAN-L in VASP"], "why": "Our set-up doesn't run it."}, {"methods": ["OFR2 in VASP"], "why": "Our set-up doesn't run it."}], "notes_on_the_results": {"notes_on_several_methods": [{"methods": ["AM05", "BLYP", "PBE", "PBEsol", "revPBE", "RPBE", "MS2", "revTPSS", "B3LYP", "HSE06", "HSEsol", "PBE0"], "note": "Its relaxation moved far from the starting structure, so its bonding may differ from the real crystal's."}]}}